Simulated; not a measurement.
{"formula": "LiTaO3", "space_group": "R3c", "property": "stiffness", "units": {"elastic constant C₁₁": "GPa", "elastic constant C₁₂": "GPa", "elastic constant C₁₃": "GPa", "elastic constant C₃₃": "GPa", "elastic constant C₄₄": "GPa"}, "notes": ["The starting structure is a measured one from the Crystallography Open Database, with 10 atoms in the primitive cell.", "A method without structure_from relaxed the crystal itself. Its time sums all of its runs on this crystal, with any search of magnetic orders. A method with structure_from starts from that ground state, whose runs its time leaves out, and so does one with relaxed_again_from, which then relaxes the crystal by its own method. Runs on elements and free atoms, which many crystals share, are mostly left out too. Machines differ, so like runs' times can differ severalfold. K-points are counted before symmetry."], "measured": [{"quantity": "elastic constant C₁₁", "value": 233.3, "conditions": "at constant electric field, at about 296 K, from ultrasonic velocities, on a single crystal", "source": "Kushibiki et al., Journal of Applied Physics, 2002"}, {"quantity": "elastic constant C₁₂", "value": 46.5, "conditions": "at constant electric field, at about 296 K, from ultrasonic velocities, on a single crystal", "source": "Kushibiki et al., Journal of Applied Physics, 2002"}, {"quantity": "elastic constant C₁₃", "value": 83.6, "conditions": "at constant electric field, at about 296 K, from ultrasonic velocities, on a single crystal", "source": "Kushibiki et al., Journal of Applied Physics, 2002"}, {"quantity": "elastic constant C₃₃", "value": 276.1, "conditions": "at constant electric field, at about 296 K, from ultrasonic velocities, on a single crystal", "source": "Kushibiki et al., Journal of Applied Physics, 2002"}, {"quantity": "elastic constant C₄₄", "value": 95.2, "conditions": "at constant electric field, at about 296 K, from ultrasonic velocities, on a single crystal", "source": "Kushibiki et al., Journal of Applied Physics, 2002"}], "calculated": {"hybrid functionals": [{"method": "B3LYP", "program": "dft", "structure_from": "B3LYP", "calculation": "small strains in a hybrid", "notes": ["The DFT code strained the relaxed crystal in B3LYP. Its stresses are corrected for a coarse k-mesh by runs of r²SCAN."], "values": {"elastic constant C₁₁": 236, "elastic constant C₁₂": 52.0, "elastic constant C₁₃": 78.9, "elastic constant C₃₃": 276, "elastic constant C₄₄": 89.9}, "minus_measured": {"elastic constant C₁₁": 3, "elastic constant C₁₂": 5.5, "elastic constant C₁₃": -4.7, "elastic constant C₃₃": 0, "elastic constant C₄₄": -5.3}, "vCPU_hours": 0.75, "longest_run": "B3LYP relaxation in a fixed cell for the elastic constants (10 atoms, 3×3×3 k-mesh, 5 steps): 26 s on 16 vCPUs (Intel Xeon)"}, {"method": "HSE06", "program": "dft", "structure_from": "HSE06", "calculation": "small strains in HSE06", "notes": ["The DFT code strained the relaxed crystal in HSE06. Its stresses are corrected for a coarse k-mesh by runs of r²SCAN."], "values": {"elastic constant C₁₁": 243, "elastic constant C₁₂": 52.1, "elastic constant C₁₃": 83.1, "elastic constant C₃₃": 287, "elastic constant C₄₄": 95.9}, "minus_measured": {"elastic constant C₁₁": 10, "elastic constant C₁₂": 5.6, "elastic constant C₁₃": -0.5, "elastic constant C₃₃": 11, "elastic constant C₄₄": 0.7}, "vCPU_hours": 0.57, "H100_GPU_hours": 0.0007, "longest_run": "r²SCAN relaxation in a fixed cell for the elastic constants (10 atoms, 6×6×6 k-mesh, 5 steps): 64 s on 4 vCPUs (Intel Xeon Platinum 8259CL)"}, {"method": "HSE06+D3", "program": "dft", "structure_from": "HSE06+D3", "calculation": "small strains in HSE06", "notes": ["The DFT code strained the relaxed crystal in HSE06+D3. Its stresses are corrected for a coarse k-mesh by runs of r²SCAN+rVV10."], "values": {"elastic constant C₁₁": 261, "elastic constant C₁₂": 60.6, "elastic constant C₁₃": 93.1, "elastic constant C₃₃": 301, "elastic constant C₄₄": 107}, "minus_measured": {"elastic constant C₁₁": 28, "elastic constant C₁₂": 14.1, "elastic constant C₁₃": 9.5, "elastic constant C₃₃": 25, "elastic constant C₄₄": 12}, "vCPU_hours": 0.36, "longest_run": "HSE06+D3 relaxation in a fixed cell for the elastic constants (10 atoms, 3×3×3 k-mesh, 4 steps): 11 s on 16 vCPUs (Intel Xeon)"}, {"method": "HSEsol", "program": "dft", "structure_from": "HSEsol", "calculation": "small strains in a hybrid", "notes": ["The DFT code strained the relaxed crystal in HSEsol. Its stresses are corrected for a coarse k-mesh by runs of r²SCAN."], "values": {"elastic constant C₁₁": 252, "elastic constant C₁₂": 53.4, "elastic constant C₁₃": 88.5, "elastic constant C₃₃": 297, "elastic constant C₄₄": 104}, "minus_measured": {"elastic constant C₁₁": 19, "elastic constant C₁₂": 6.9, "elastic constant C₁₃": 4.9, "elastic constant C₃₃": 21, "elastic constant C₄₄": 9}, "vCPU_hours": 0.95, "longest_run": "HSEsol relaxation in a fixed cell for the elastic constants (10 atoms, 3×3×3 k-mesh, 5 steps): 52 s on 16 vCPUs (AMD EPYC)"}, {"method": "PBE0", "program": "dft", "structure_from": "PBE0", "calculation": "small strains in a hybrid", "notes": ["The DFT code strained the relaxed crystal in PBE0. Its stresses are corrected for a coarse k-mesh by runs of r²SCAN."], "values": {"elastic constant C₁₁": 244, "elastic constant C₁₂": 52.9, "elastic constant C₁₃": 83.7, "elastic constant C₃₃": 287, "elastic constant C₄₄": 96.3}, "minus_measured": {"elastic constant C₁₁": 11, "elastic constant C₁₂": 6.4, "elastic constant C₁₃": 0.1, "elastic constant C₃₃": 11, "elastic constant C₄₄": 1.1}, "vCPU_hours": 0.67, "longest_run": "r²SCAN relaxation in a fixed cell for the elastic constants (10 atoms, 6×6×6 k-mesh, 6 steps): 34 s on 16 vCPUs (Intel Xeon)"}, {"method": "r²SCAN0", "program": "dft", "structure_from": "r²SCAN0", "calculation": "small strains in a hybrid", "notes": ["The DFT code strained the relaxed crystal in r²SCAN0. Its stresses are corrected for a coarse k-mesh by runs of r²SCAN."], "values": {"elastic constant C₁₁": 258, "elastic constant C₁₂": 54.6, "elastic constant C₁₃": 89.8, "elastic constant C₃₃": 305, "elastic constant C₄₄": 105}, "minus_measured": {"elastic constant C₁₁": 25, "elastic constant C₁₂": 8.1, "elastic constant C₁₃": 6.2, "elastic constant C₃₃": 29, "elastic constant C₄₄": 10}, "vCPU_hours": 0.73, "longest_run": "r²SCAN0 relaxation in a fixed cell for the elastic constants (10 atoms, 3×3×3 k-mesh, 5 steps): 46 s on 16 vCPUs (Intel Xeon)"}, {"method": "r²SCANh", "program": "dft", "structure_from": "r²SCANh", "calculation": "small strains in a hybrid", "notes": ["The DFT code strained the relaxed crystal in r²SCANh. Its stresses are corrected for a coarse k-mesh by runs of r²SCAN."], "values": {"elastic constant C₁₁": 248, "elastic constant C₁₂": 54.3, "elastic constant C₁₃": 86.3, "elastic constant C₃₃": 292, "elastic constant C₄₄": 98.2}, "minus_measured": {"elastic constant C₁₁": 15, "elastic constant C₁₂": 7.8, "elastic constant C₁₃": 2.7, "elastic constant C₃₃": 16, "elastic constant C₄₄": 3.0}, "vCPU_hours": 0.58, "longest_run": "r²SCAN relaxation in a fixed cell for the elastic constants (10 atoms, 6×6×6 k-mesh, 5 steps): 26 s on 4 vCPUs (Intel Xeon)"}]}}